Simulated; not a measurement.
{"formula": "VB2", "space_group": "P6/mmm", "property": "cell", "units": {"volume": "Å³ per atom", "a": "Å", "c": "Å"}, "notes": ["The measured volume is a single paper's, mostly at room temperature, and other papers' can differ from it by 1 or 2%.", "A calculated cell leaves out zero-point and thermal expansion, unless its method names them.", "The starting structure is a measured one from the Crystallography Open Database, with 3 atoms in the primitive cell.", "Each ground state has the lowest of a few collinear magnetic orders, which needn't be the real crystal's.", "A method without structure_from relaxed the crystal itself. Its time sums all of its runs on this crystal, with any search of magnetic orders. A method with structure_from starts from that ground state, whose runs its time leaves out, and so does one with relaxed_again_from, which then relaxes the crystal by its own method. Runs on elements and free atoms, which many crystals share, are mostly left out too. Machines differ, so like runs' times can differ severalfold. K-points are counted before symmetry."], "measured": [{"quantity": "volume", "value": 7.93, "conditions": "at 295 K", "source": "Terlan et al., Acta Crystallographica B, 2015; COD 2107290"}, {"quantity": "a", "value": 2.998, "conditions": "at 295 K", "source": "Terlan et al., Acta Crystallographica B, 2015; COD 2107290"}, {"quantity": "c", "value": 3.056, "conditions": "at 295 K", "source": "Terlan et al., Acta Crystallographica B, 2015; COD 2107290"}], "calculated": {"learned potentials": [{"method": "MACE-MPA-0 (a learned potential that was trained on PBE), at its own relaxed structure and not DFT's", "program": "UPET 0.3.1; MACE 0.3.16; ASE 3.30", "calculation": "a look by learned potentials", "values": {"volume": 7.83}, "minus_measured": {"volume": -0.1}, "vCPU_hours": 0.24, "longest_run": "The learned potentials MACE-MPA-0, PET-MAD, PET-OMat and PET-OMATPES, relaxation in each (12 atoms): 28 s on 4 vCPUs (AMD EPYC)", "time_is_shared_with": ["PET-OMATPES", "PET-OMat"]}, {"method": "PET-OMat (a learned potential that was trained on PBE), at its own relaxed structure and not DFT's", "program": "UPET 0.3.1; MACE 0.3.16; ASE 3.30", "calculation": "a look by learned potentials", "values": {"volume": 7.86}, "minus_measured": {"volume": -0.07}, "vCPU_hours": 0.24, "longest_run": "The learned potentials MACE-MPA-0, PET-MAD, PET-OMat and PET-OMATPES, relaxation in each (12 atoms): 28 s on 4 vCPUs (AMD EPYC)", "time_is_shared_with": ["PET-OMATPES", "MACE-MPA-0"]}, {"method": "PET-OMATPES (a learned potential that was trained on r²SCAN), at its own relaxed structure and not DFT's", "program": "UPET 0.3.1; MACE 0.3.16; ASE 3.30", "calculation": "a look by learned potentials", "values": {"volume": 7.78}, "minus_measured": {"volume": -0.15}, "vCPU_hours": 0.24, "longest_run": "The learned potentials MACE-MPA-0, PET-MAD, PET-OMat and PET-OMATPES, relaxation in each (12 atoms): 28 s on 4 vCPUs (AMD EPYC)", "time_is_shared_with": ["PET-OMat", "MACE-MPA-0"]}], "the local density approximation": [{"method": "LDA", "program": "our DFT code", "values": {"volume": 7.48, "a": 2.958, "c": 2.962}, "minus_measured": {"volume": -0.45, "a": -0.04, "c": -0.094}, "volume_above_measured_percent": -5.6, "magnetic_order": "none", "vCPU_hours": 0.02, "longest_run": "Our DFT code, LDA relaxation (3 atoms, 22×22×22 k-mesh, 3 steps): 6 s on 4 vCPUs (AMD EPYC)"}], "GGAs": [{"method": "AM05", "program": "VASP 6.6.1", "values": {"volume": 7.63, "a": 2.98, "c": 2.976}, "minus_measured": {"volume": -0.3, "a": -0.018, "c": -0.08}, "volume_above_measured_percent": -3.8, "magnetic_order": "none"}, {"method": "BLYP", "program": "our DFT code", "values": {"volume": 8.09, "a": 3.007, "c": 3.098}, "minus_measured": {"volume": 0.16, "a": 0.009, "c": 0.042}, "volume_above_measured_percent": 2.0, "magnetic_order": "none", "vCPU_hours": 0.048, "longest_run": "Our DFT code, BLYP relaxation (3 atoms, 10,164 k-points, 4 steps): 11 s on 4 vCPUs (AMD EPYC)"}, {"method": "PBE", "program": "VASP 6.6.1", "values": {"volume": 7.84, "a": 2.995, "c": 3.027}, "minus_measured": {"volume": -0.09, "a": -0.003, "c": -0.029}, "volume_above_measured_percent": -1.1, "magnetic_order": "none"}, {"method": "PBE", "program": "our DFT code", "values": {"volume": 7.84, "a": 2.996, "c": 3.026}, "minus_measured": {"volume": -0.09, "a": -0.002, "c": -0.03}, "volume_above_measured_percent": -1.1, "magnetic_order": "none", "vCPU_hours": 0.039, "longest_run": "Our DFT code, PBE relaxation (3 atoms, 22×22×22 k-mesh, 4 steps): 8 s on 4 vCPUs (AMD EPYC)"}, {"method": "PBEsol", "program": "our DFT code", "values": {"volume": 7.66, "a": 2.981, "c": 2.986}, "minus_measured": {"volume": -0.27, "a": -0.017, "c": -0.07}, "volume_above_measured_percent": -3.4, "magnetic_order": "none", "vCPU_hours": 0.039, "longest_run": "Our DFT code, PBEsol relaxation (3 atoms, 22×22×22 k-mesh, 4 steps): 11 s on 4 vCPUs (AMD EPYC)"}, {"method": "PBEsol", "program": "VASP 6.6.1", "values": {"volume": 7.66, "a": 2.981, "c": 2.988}, "minus_measured": {"volume": -0.27, "a": -0.017, "c": -0.068}, "volume_above_measured_percent": -3.3, "magnetic_order": "none"}, {"method": "revPBE", "program": "our DFT code", "values": {"volume": 7.94, "a": 3.008, "c": 3.041}, "minus_measured": {"volume": 0.01, "a": 0.01, "c": -0.015}, "volume_above_measured_percent": 0.2, "magnetic_order": "none", "vCPU_hours": 0.043, "longest_run": "Our DFT code, revPBE relaxation (3 atoms, 22×22×22 k-mesh, 4 steps): 8 s on 4 vCPUs (AMD EPYC)"}, {"method": "RPBE", "program": "our DFT code", "values": {"volume": 7.98, "a": 3.012, "c": 3.047}, "minus_measured": {"volume": 0.05, "a": 0.014, "c": -0.009}, "volume_above_measured_percent": 0.6, "magnetic_order": "none", "vCPU_hours": 0.05, "longest_run": "Our DFT code, RPBE relaxation (3 atoms, 22×22×22 k-mesh, 4 steps): 14 s on 4 vCPUs (AMD EPYC)"}], "GGAs with dispersion forces": [{"method": "BEEF-vdW", "program": "VASP 6.6.1", "values": {"volume": 7.84, "a": 2.995, "c": 3.029}, "minus_measured": {"volume": -0.09, "a": -0.003, "c": -0.027}, "volume_above_measured_percent": -1.1, "magnetic_order": "none"}, {"method": "optB86b-vdW", "program": "VASP 6.6.1", "values": {"volume": 7.8, "a": 2.991, "c": 3.019}, "minus_measured": {"volume": -0.13, "a": -0.007, "c": -0.037}, "volume_above_measured_percent": -1.7, "magnetic_order": "none"}, {"method": "optB88-vdW", "program": "VASP 6.6.1", "values": {"volume": 7.87, "a": 2.992, "c": 3.046}, "minus_measured": {"volume": -0.06, "a": -0.006, "c": -0.01}, "volume_above_measured_percent": -0.7, "magnetic_order": "none"}, {"method": "PBE+D3", "program": "our DFT code", "values": {"volume": 7.59, "a": 2.969, "c": 2.985}, "minus_measured": {"volume": -0.34, "a": -0.029, "c": -0.071}, "volume_above_measured_percent": -4.2, "magnetic_order": "none", "vCPU_hours": 0.04, "longest_run": "Our DFT code, PBE+D3 relaxation (3 atoms, 22×22×22 k-mesh, 4 steps): 8 s on 4 vCPUs (AMD EPYC)"}, {"method": "rev-vdW-DF2", "program": "VASP 6.6.1", "values": {"volume": 7.79, "a": 2.989, "c": 3.019}, "minus_measured": {"volume": -0.14, "a": -0.009, "c": -0.037}, "volume_above_measured_percent": -1.8, "magnetic_order": "none"}, {"method": "revPBE+D3", "program": "our DFT code", "values": {"volume": 7.46, "a": 2.955, "c": 2.961}, "minus_measured": {"volume": -0.47, "a": -0.043, "c": -0.095}, "volume_above_measured_percent": -5.9, "magnetic_order": "none", "vCPU_hours": 0.041, "longest_run": "Our DFT code, revPBE+D3 relaxation (3 atoms, 22×22×22 k-mesh, 4 steps): 9 s on 4 vCPUs (AMD EPYC)"}, {"method": "rVV10", "program": "VASP 6.6.1", "values": {"volume": 7.88, "a": 2.997, "c": 3.041}, "minus_measured": {"volume": -0.05, "a": -0.001, "c": -0.015}, "volume_above_measured_percent": -0.6, "magnetic_order": "none"}, {"method": "vdW-DF-cx", "program": "VASP 6.6.1", "values": {"volume": 7.76, "a": 2.991, "c": 3.004}, "minus_measured": {"volume": -0.17, "a": -0.007, "c": -0.052}, "volume_above_measured_percent": -2.1, "magnetic_order": "none"}, {"method": "vdW-DF2", "program": "VASP 6.6.1", "values": {"volume": 8.13, "a": 3.008, "c": 3.11}, "minus_measured": {"volume": 0.2, "a": 0.01, "c": 0.054}, "volume_above_measured_percent": 2.5, "magnetic_order": "none"}, {"method": "vdW-DF3-opt2", "program": "VASP 6.6.1", "values": {"volume": 7.76, "a": 2.986, "c": 3.014}, "minus_measured": {"volume": -0.17, "a": -0.012, "c": -0.042}, "volume_above_measured_percent": -2.1, "magnetic_order": "none"}], "meta-GGAs": [{"method": "LAK", "program": "VASP 6.6.1", "values": {"volume": 7.89, "a": 2.994, "c": 3.048}, "minus_measured": {"volume": -0.04, "a": -0.004, "c": -0.008}, "volume_above_measured_percent": -0.5, "magnetic_order": "none"}, {"method": "MS2", "program": "VASP 6.6.1", "values": {"volume": 7.73, "a": 2.973, "c": 3.029}, "minus_measured": {"volume": -0.2, "a": -0.025, "c": -0.027}, "volume_above_measured_percent": -2.5, "magnetic_order": "none"}, {"method": "revTPSS", "program": "VASP 6.6.1", "values": {"volume": 7.69, "a": 2.983, "c": 2.993}, "minus_measured": {"volume": -0.24, "a": -0.015, "c": -0.063}, "volume_above_measured_percent": -3.0, "magnetic_order": "none"}, {"method": "r²SCAN", "program": "our DFT code", "values": {"volume": 7.75, "a": 2.986, "c": 3.013}, "minus_measured": {"volume": -0.18, "a": -0.012, "c": -0.043}, "volume_above_measured_percent": -2.2, "magnetic_order": "none", "vCPU_hours": 0.087, "longest_run": "Our DFT code, r²SCAN relaxation (3 atoms, 22×22×22 k-mesh, 5 steps): 17 s on 4 vCPUs (Intel Xeon)"}, {"method": "r²SCAN", "program": "VASP 6.6.1", "values": {"volume": 7.76, "a": 2.985, "c": 3.014}, "minus_measured": {"volume": -0.17, "a": -0.013, "c": -0.042}, "volume_above_measured_percent": -2.2, "magnetic_order": "none"}, {"method": "r²SCAN", "program": "ABINIT 10.8.3", "values": {"volume": 7.79, "a": 2.989, "c": 3.02}, "minus_measured": {"volume": -0.14, "a": -0.009, "c": -0.036}, "volume_above_measured_percent": -1.8, "magnetic_order": "none"}, {"method": "r²SCAN+D3", "program": "our DFT code", "values": {"volume": 7.64, "a": 2.973, "c": 2.994}, "minus_measured": {"volume": -0.29, "a": -0.025, "c": -0.062}, "volume_above_measured_percent": -3.6, "magnetic_order": "none", "vCPU_hours": 0.076, "longest_run": "Our DFT code, r²SCAN+D3 relaxation (3 atoms, 22×22×22 k-mesh, 5 steps): 18 s on 4 vCPUs (AMD EPYC)"}, {"method": "r²SCAN+D4", "program": "our DFT code", "values": {"volume": 7.67, "a": 2.977, "c": 2.996}, "minus_measured": {"volume": -0.26, "a": -0.021, "c": -0.06}, "volume_above_measured_percent": -3.3, "magnetic_order": "none", "vCPU_hours": 0.078, "longest_run": "Our DFT code, r²SCAN+D4 relaxation (3 atoms, 22×22×22 k-mesh, 5 steps): 14 s on 4 vCPUs (AMD EPYC)"}, {"method": "r²SCAN+rVV10", "program": "our DFT code", "values": {"volume": 7.72, "a": 2.983, "c": 3.006}, "minus_measured": {"volume": -0.21, "a": -0.015, "c": -0.05}, "volume_above_measured_percent": -2.6, "magnetic_order": "none", "vCPU_hours": 0.084, "longest_run": "Our DFT code, r²SCAN+rVV10 single point (6 atoms, 864 k-points, spin-polarised, light settings): 11 s on 4 vCPUs (AMD EPYC)"}, {"method": "r²SCAN-L", "program": "VASP 6.6.1", "values": {"volume": 7.8, "a": 2.987, "c": 3.029}, "minus_measured": {"volume": -0.13, "a": -0.011, "c": -0.027}, "volume_above_measured_percent": -1.6, "magnetic_order": "none"}, {"method": "SCAN", "program": "VASP 6.6.1", "values": {"volume": 7.71, "a": 2.977, "c": 3.015}, "minus_measured": {"volume": -0.22, "a": -0.021, "c": -0.041}, "volume_above_measured_percent": -2.7, "magnetic_order": "none"}], "hybrid functionals": [{"method": "B3LYP", "program": "our DFT code", "values": {"volume": 7.81, "a": 2.985, "c": 3.036}, "minus_measured": {"volume": -0.12, "a": -0.013, "c": -0.02}, "volume_above_measured_percent": -1.5, "magnetic_order": "none", "vCPU_hours": 1.2, "longest_run": "Our DFT code, B3LYP relaxation (3 atoms, 1,210 k-points, 5 steps): 95 s on 16 vCPUs (AMD EPYC)"}, {"method": "HSE06", "program": "our DFT code", "values": {"volume": 7.62, "a": 2.976, "c": 2.979}, "minus_measured": {"volume": -0.31, "a": -0.022, "c": -0.077}, "volume_above_measured_percent": -3.9, "magnetic_order": "ferromagnetic, too faint to trust", "vCPU_hours": 2.5, "longest_run": "Our DFT code, HSE06 relaxation (3 atoms, 1,210 k-points, spin-polarised, 5 steps): 5.1 min on 16 vCPUs (Intel Xeon)"}, {"method": "HSE06+D3", "program": "our DFT code", "values": {"volume": 7.35, "a": 2.945, "c": 2.936}, "minus_measured": {"volume": -0.58, "a": -0.053, "c": -0.12}, "volume_above_measured_percent": -7.3, "magnetic_order": "ferromagnetic, too faint to trust", "vCPU_hours": 1.7, "longest_run": "Our DFT code, HSE06+D3 relaxation (3 atoms, 1,210 k-points, spin-polarised, 5 steps): 2.1 min on 16 vCPUs (AMD EPYC)"}, {"method": "HSEsol", "program": "our DFT code", "values": {"volume": 7.5, "a": 2.965, "c": 2.955}, "minus_measured": {"volume": -0.43, "a": -0.033, "c": -0.101}, "volume_above_measured_percent": -5.4, "magnetic_order": "none", "vCPU_hours": 2.4, "longest_run": "Our DFT code, HSEsol relaxation (3 atoms, 1,210 k-points, spin-polarised, 5 steps): 4.4 min on 16 vCPUs (AMD EPYC)"}, {"method": "PBE0", "program": "our DFT code", "values": {"volume": 7.6, "a": 2.975, "c": 2.976}, "minus_measured": {"volume": -0.33, "a": -0.023, "c": -0.08}, "volume_above_measured_percent": -4.1, "magnetic_order": "none", "vCPU_hours": 2.2, "longest_run": "Our DFT code, PBE0 relaxation (3 atoms, 1,210 k-points, spin-polarised, 4 steps): 2.7 min on 16 vCPUs (AMD EPYC)"}, {"method": "r²SCAN0", "program": "our DFT code", "values": {"volume": 7.55, "a": 2.972, "c": 2.962}, "minus_measured": {"volume": -0.38, "a": -0.026, "c": -0.094}, "volume_above_measured_percent": -4.7, "magnetic_order": "none", "vCPU_hours": 2.6, "longest_run": "Our DFT code, r²SCAN0 relaxation (3 atoms, 1,210 k-points, spin-polarised, 4 steps): 2.9 min on 16 vCPUs (AMD EPYC)"}, {"method": "r²SCANh", "program": "our DFT code", "values": {"volume": 7.67, "a": 2.98, "c": 2.991}, "minus_measured": {"volume": -0.26, "a": -0.018, "c": -0.065}, "volume_above_measured_percent": -3.3, "magnetic_order": "ferromagnetic, too faint to trust", "vCPU_hours": 2.0, "longest_run": "Our DFT code, r²SCANh relaxation (3 atoms, 1,210 k-points, spin-polarised, 4 steps): 3.1 min on 16 vCPUs (Intel Xeon)"}]}, "without_a_value": [{"methods": ["PBE+U in our DFT code"], "why": "Our set-up doesn't run it: PBE+U's Hubbard U and elements' energies were fitted to oxides, and don't hold in an alloy."}, {"methods": ["OFR2 in VASP"], "why": "Our set-up doesn't run it."}]}